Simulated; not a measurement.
{"formula": "AlCl3", "space_group": "C2/m", "property": "formation and cohesive energy", "units": {"formation energy": "eV per atom", "cohesive energy": "eV per atom"}, "notes": ["A measured enthalpy of formation is usually for about 298 K, and from the elements in their standard states. It includes zero-point motion and the heat that the compound and its elements take up from 0 K, which a calculated formation energy leaves out.", "The measured volume is a single paper's, mostly at room temperature, and other papers' can differ from it by 1 or 2%.", "The starting structure is a measured one from the Crystallography Open Database, with 8 atoms in the primitive cell.", "A method without structure_from relaxed the crystal itself. Its time sums all of its runs on this crystal, with any search of magnetic orders. A method with structure_from starts from that ground state, whose runs its time leaves out, and so does one with relaxed_again_from, which then relaxes the crystal by its own method. Runs on elements and free atoms, which many crystals share, are mostly left out too. Machines differ, so like runs' times can differ severalfold. K-points are counted before symmetry."], "caution": "Some of these results are doubtful; see the notes after them.", "measured": [{"quantity": "enthalpy of formation", "value": -1.828, "conditions": "at room temperature, taken here to be of the form with space group C2/m", "source": "quoted by Friedrich et al., arXiv:1811.08952, 2018"}, {"quantity": "cohesive energy", "value": 3.63, "conditions": "as an enthalpy, which we made from the first enthalpy of formation above and the elements' measured enthalpies of atomisation at 298 K", "source": "for the elements, Cox et al., CODATA Key Values for Thermodynamics, 1989", "remark": "Vibrations, and the free atoms' spin–orbit coupling, usually put such a value below the cohesive energy that is calculated without them, most of all with light or with heavy elements."}], "calculated": {"learned potentials": [{"method": "MACE-MPA-0 (a learned potential that was trained on PBE), at its own relaxed structure and not DFT's", "program": "UPET 0.3.1; MACE 0.3.16; ASE 3.30", "values": {"formation energy": -1.5}, "minus_measured": {"formation energy": 0.328}, "vCPU_hours": 0.31, "longest_run": "The learned potentials MACE-MPA-0, PET-MAD, PET-OMat and PET-OMATPES, relaxation in each (40 atoms): 68 s on 4 vCPUs (AMD EPYC)", "time_is_shared_with": ["PET-MAD", "PET-OMATPES"]}, {"method": "PET-MAD (a learned potential that was trained on r²SCAN), at its own relaxed structure and not DFT's", "program": "UPET 0.3.1; MACE 0.3.16; ASE 3.30", "values": {"formation energy": -1.789}, "minus_measured": {"formation energy": 0.039}, "vCPU_hours": 0.31, "longest_run": "The learned potentials MACE-MPA-0, PET-MAD, PET-OMat and PET-OMATPES, relaxation in each (40 atoms): 68 s on 4 vCPUs (AMD EPYC)", "time_is_shared_with": ["PET-OMATPES", "MACE-MPA-0"]}, {"method": "PET-OMATPES (a learned potential that was trained on r²SCAN), at its own relaxed structure and not DFT's", "program": "UPET 0.3.1; MACE 0.3.16; ASE 3.30", "values": {"formation energy": -1.77}, "minus_measured": {"formation energy": 0.058}, "vCPU_hours": 0.31, "longest_run": "The learned potentials MACE-MPA-0, PET-MAD, PET-OMat and PET-OMATPES, relaxation in each (40 atoms): 68 s on 4 vCPUs (AMD EPYC)", "time_is_shared_with": ["PET-MAD", "MACE-MPA-0"]}], "the local density approximation": [{"method": "LDA", "program": "our DFT code", "notes": ["Its PAW files were made for PBE, and in tests two programs' LDA formation energies typically differed by 0.01 eV per atom, and by 0.02 in oxides."], "values": {"formation energy": -1.781}, "minus_measured": {"formation energy": 0.047}, "volume_above_measured_percent": -4.9, "vCPU_hours": 0.038, "longest_run": "Our DFT code, LDA relaxation (8 atoms, 60 k-points, 7 steps): 6 s on 4 vCPUs (AMD EPYC)"}], "GGAs": [{"method": "BLYP", "program": "our DFT code", "caution": "Some of these results are doubtful; see the notes after them.", "values": {"formation energy": -1.602}, "minus_measured": {"formation energy": 0.226}, "volume_above_measured_percent": 95.0, "vCPU_hours": 0.076, "longest_run": "Our DFT code, BLYP relaxation (8 atoms, 60 k-points, 29 steps): 28 s on 4 vCPUs (AMD EPYC)"}, {"method": "PBE", "program": "VASP 6.6.1", "caution": "Some of these results are doubtful; see the notes after them.", "values": {"formation energy": -1.551}, "minus_measured": {"formation energy": 0.277}, "volume_above_measured_percent": 20.9}, {"method": "PBE", "program": "our DFT code", "caution": "Some of these results are doubtful; see the notes after them.", "values": {"formation energy": -1.559}, "minus_measured": {"formation energy": 0.269}, "volume_above_measured_percent": 21.4, "vCPU_hours": 0.052, "longest_run": "Our DFT code, PBE relaxation (8 atoms, 60 k-points, 11 steps): 8 s on 4 vCPUs (AMD EPYC)"}, {"method": "PBEsol", "program": "our DFT code", "values": {"formation energy": -1.612}, "minus_measured": {"formation energy": 0.216}, "volume_above_measured_percent": 9.5, "vCPU_hours": 0.043, "longest_run": "Our DFT code, PBEsol relaxation (8 atoms, 60 k-points, 9 steps): 7 s on 4 vCPUs (AMD EPYC)"}, {"method": "PBEsol", "program": "VASP 6.6.1", "values": {"formation energy": -1.607}, "minus_measured": {"formation energy": 0.221}, "volume_above_measured_percent": 9.5}, {"method": "revPBE", "program": "our DFT code", "caution": "Some of these results are doubtful; see the notes after them.", "values": {"formation energy": -1.463}, "minus_measured": {"formation energy": 0.365}, "volume_above_measured_percent": 45.7, "vCPU_hours": 0.05, "longest_run": "Our DFT code, revPBE relaxation (8 atoms, 60 k-points, 14 steps): 12 s on 4 vCPUs (AMD EPYC)"}, {"method": "RPBE", "program": "our DFT code", "caution": "Some of these results are doubtful; see the notes after them.", "values": {"formation energy": -1.468}, "minus_measured": {"formation energy": 0.36}, "volume_above_measured_percent": 33.1, "vCPU_hours": 0.051, "longest_run": "Our DFT code, RPBE relaxation (8 atoms, 60 k-points, 12 steps): 10 s on 4 vCPUs (AMD EPYC)"}], "GGAs with dispersion forces": [{"method": "BEEF-vdW", "program": "VASP 6.6.1", "values": {"formation energy": -1.642}, "minus_measured": {"formation energy": 0.186}, "volume_above_measured_percent": 9.1}, {"method": "optB86b-vdW", "program": "VASP 6.6.1", "values": {"formation energy": -1.757}, "minus_measured": {"formation energy": 0.071}, "volume_above_measured_percent": 0.4}, {"method": "optB88-vdW", "program": "VASP 6.6.1", "values": {"formation energy": -1.803}, "minus_measured": {"formation energy": 0.025}, "volume_above_measured_percent": 0.9}, {"method": "PBE+D3", "program": "our DFT code", "values": {"formation energy": -1.659}, "minus_measured": {"formation energy": 0.169}, "volume_above_measured_percent": 1.8, "vCPU_hours": 0.036, "longest_run": "Our DFT code, PBE+D3 single point with band energies (8 atoms, 60 k-points, bands at 115 k-points): 6 s on 4 vCPUs (AMD EPYC)"}, {"method": "rev-vdW-DF2", "program": "VASP 6.6.1", "values": {"formation energy": -1.719}, "minus_measured": {"formation energy": 0.109}, "volume_above_measured_percent": 0.7}, {"method": "revPBE+D3", "program": "our DFT code", "values": {"formation energy": -1.648}, "minus_measured": {"formation energy": 0.18}, "volume_above_measured_percent": -0.4, "vCPU_hours": 0.051, "longest_run": "Our DFT code, revPBE+D3 relaxation (8 atoms, 240 k-points, 2 steps): 7 s on 16 vCPUs (AMD EPYC)"}, {"method": "rVV10", "program": "VASP 6.6.1", "values": {"formation energy": -1.721}, "minus_measured": {"formation energy": 0.107}, "volume_above_measured_percent": 1.4}, {"method": "vdW-DF-cx", "program": "VASP 6.6.1", "values": {"formation energy": -1.718}, "minus_measured": {"formation energy": 0.11}, "volume_above_measured_percent": 2.1}, {"method": "vdW-DF2", "program": "VASP 6.6.1", "values": {"formation energy": -1.775}, "minus_measured": {"formation energy": 0.053}, "volume_above_measured_percent": 7.5}, {"method": "vdW-DF3-opt2", "program": "VASP 6.6.1", "values": {"formation energy": -1.747}, "minus_measured": {"formation energy": 0.081}, "volume_above_measured_percent": -0.8}, {"method": "BEEF-vdW, with its ensemble's spread", "program": "VASP 6.6.1", "relaxed_again_from": "r²SCAN+rVV10", "uncertainty_of_the_calculation": {"formation energy": 0.21}, "values": {"formation energy": -1.642}, "minus_measured": {"formation energy": 0.186}}], "meta-GGAs": [{"method": "LAK", "program": "VASP 6.6.1", "values": {"formation energy": -1.825}, "minus_measured": {"formation energy": 0.003}, "volume_above_measured_percent": 1.7}, {"method": "MS2", "program": "VASP 6.6.1", "values": {"formation energy": -1.673}, "minus_measured": {"formation energy": 0.155}, "volume_above_measured_percent": 9.4}, {"method": "revTPSS", "program": "VASP 6.6.1", "notes": ["In our tests this functional took one or more elements, which it isn't run on, to energies that seem too low by over 0.1 eV per atom. A compound could do the same."], "caution": "Some of these results are doubtful; see the notes after them.", "values": {"formation energy": -1.583}, "minus_measured": {"formation energy": 0.245}, "volume_above_measured_percent": 29.2}, {"method": "r²SCAN", "program": "our DFT code", "values": {"formation energy": -1.782, "cohesive energy": 3.65}, "minus_measured": {"formation energy": 0.046, "cohesive energy": 0.02}, "volume_above_measured_percent": 5.8, "vCPU_hours": 0.062, "longest_run": "Our DFT code, r²SCAN relaxation (8 atoms, 60 k-points, 8 steps): 8 s on 4 vCPUs (AMD EPYC)"}, {"method": "r²SCAN", "program": "VASP 6.6.1", "values": {"formation energy": -1.779, "cohesive energy": 3.64}, "minus_measured": {"formation energy": 0.049, "cohesive energy": 0.01}, "volume_above_measured_percent": 5.5}, {"method": "r²SCAN", "program": "ABINIT 10.8.3", "values": {"formation energy": -1.772}, "minus_measured": {"formation energy": 0.056}, "volume_above_measured_percent": 6.2}, {"method": "r²SCAN+D3", "program": "our DFT code", "values": {"formation energy": -1.837}, "minus_measured": {"formation energy": -0.009}, "volume_above_measured_percent": 0.4, "vCPU_hours": 0.048, "longest_run": "Our DFT code, r²SCAN+D3 relaxation (8 atoms, 60 k-points, 7 steps): 7 s on 4 vCPUs (AMD EPYC)"}, {"method": "r²SCAN+D4", "program": "our DFT code", "values": {"formation energy": -1.833}, "minus_measured": {"formation energy": -0.005}, "volume_above_measured_percent": 1.3, "vCPU_hours": 0.048, "longest_run": "Our DFT code, r²SCAN+D4 relaxation (8 atoms, 60 k-points, 8 steps): 8 s on 4 vCPUs (AMD EPYC)"}, {"method": "r²SCAN+rVV10", "program": "our DFT code", "values": {"formation energy": -1.856, "cohesive energy": 3.78}, "minus_measured": {"formation energy": -0.028, "cohesive energy": 0.15}, "volume_above_measured_percent": -0.1, "vCPU_hours": 0.067, "longest_run": "Our DFT code, r²SCAN+rVV10 relaxation (8 atoms, 60 k-points, 7 steps): 19 s on 4 vCPUs (Intel Xeon Platinum 8488C)"}, {"method": "r²SCAN-L", "program": "VASP 6.6.1", "notes": ["In our tests this functional took one or more elements, which it isn't run on, to energies that seem too low by over 0.1 eV per atom. A compound could do the same."], "values": {"formation energy": -1.717}, "minus_measured": {"formation energy": 0.111}, "volume_above_measured_percent": 3.3}, {"method": "SCAN", "program": "VASP 6.6.1", "values": {"formation energy": -1.809}, "minus_measured": {"formation energy": 0.019}, "volume_above_measured_percent": 4.0}], "hybrid functionals": [{"method": "B3LYP", "program": "our DFT code", "caution": "Some of these results are doubtful; see the notes after them.", "values": {"formation energy": -1.714}, "minus_measured": {"formation energy": 0.114}, "volume_above_measured_percent": 77.0, "vCPU_hours": 0.75, "longest_run": "Our DFT code, B3LYP relaxation (8 atoms, 3×3×3 k-mesh, 21 steps): 2.2 min on 16 vCPUs (Intel Xeon)"}, {"method": "HSE06", "program": "our DFT code", "values": {"formation energy": -1.661}, "minus_measured": {"formation energy": 0.167}, "volume_above_measured_percent": 17.8, "vCPU_hours": 0.24, "longest_run": "Our DFT code, HSE06 relaxation (8 atoms, 3×3×3 k-mesh, 7 steps): 19 s on 16 vCPUs (AMD EPYC)"}, {"method": "HSE06", "program": "VASP 6.6.1", "values": {"formation energy": -1.645}, "minus_measured": {"formation energy": 0.183}, "volume_above_measured_percent": 20.2}, {"method": "HSE06+D3", "program": "our DFT code", "values": {"formation energy": -1.759}, "minus_measured": {"formation energy": 0.069}, "volume_above_measured_percent": -1.7, "vCPU_hours": 0.17, "longest_run": "Our DFT code, r²SCAN+rVV10 relaxation (8 atoms, 60 k-points, 7 steps): 19 s on 4 vCPUs (Intel Xeon Platinum 8488C)"}, {"method": "HSEsol", "program": "our DFT code", "values": {"formation energy": -1.709}, "minus_measured": {"formation energy": 0.119}, "volume_above_measured_percent": 8.1, "vCPU_hours": 0.59, "longest_run": "Our DFT code, HSEsol relaxation (8 atoms, 3×3×3 k-mesh, 7 steps): 73 s on 16 vCPUs (AMD EPYC)"}, {"method": "PBE0", "program": "our DFT code", "values": {"formation energy": -1.669}, "minus_measured": {"formation energy": 0.159}, "volume_above_measured_percent": 17.7, "vCPU_hours": 0.28, "longest_run": "Our DFT code, PBE0 single point with band energies (8 atoms, 30 k-points, bands at 5 k-points): 23 s on 16 vCPUs (Intel Xeon)"}, {"method": "r²SCAN0", "program": "our DFT code", "values": {"formation energy": -1.819}, "minus_measured": {"formation energy": 0.009}, "volume_above_measured_percent": 5.1, "vCPU_hours": 0.22, "longest_run": "Our DFT code, r²SCAN0 single point with band energies (8 atoms, 30 k-points, bands at 6 k-points): 22 s on 16 vCPUs (Intel Xeon)"}, {"method": "r²SCANh", "program": "our DFT code", "values": {"formation energy": -1.797}, "minus_measured": {"formation energy": 0.031}, "volume_above_measured_percent": 5.5, "vCPU_hours": 0.21, "longest_run": "Our DFT code, r²SCANh relaxation (8 atoms, 3×3×3 k-mesh, 4 steps): 19 s on 16 vCPUs (Intel Xeon)"}], "the RPA": [{"method": "RPA", "program": "VASP 6.6.1", "structure_from": "r²SCAN+rVV10", "uncertainty_of_the_calculation": {"formation energy": 0.03, "cohesive energy": 0.05}, "notes": ["The RPA's orbitals, r²SCAN's and not PBEsol's, were chosen here partly because they matched measured energies and volumes slightly better, in tests that may have included this crystal."], "values": {"formation energy": -1.83, "cohesive energy": 3.51}, "minus_measured": {"formation energy": 0.0, "cohesive energy": -0.12}}], "quantum Monte Carlo and coupled clusters": [{"method": "AFQMC", "program": "Our DFT code; VASP 6.6.1", "structure_from": "r²SCAN+rVV10", "uncertainty_of_the_calculation": {"cohesive energy": 0.08}, "notes": ["Our DFT code calculated the energy by auxiliary-field quantum Monte Carlo (AFQMC) for the structure that r²SCAN+rVV10 relaxed, in a supercell of 8 atoms at one k-point, with a basis made from PBEsol's orbitals. VASP carried it to the infinite crystal by the random-phase approximation (RPA) on Hartree–Fock orbitals."], "values": {"cohesive energy": 3.76}, "minus_measured": {"cohesive energy": 0.13}}, {"method": "diffusion Monte Carlo", "program": "QMCPACK 4.4.0; Quantum ESPRESSO 7.5", "structure_from": "r²SCAN+rVV10", "uncertainty_of_the_calculation": {"cohesive energy": 0.08}, "values": {"cohesive energy": 3.72}, "minus_measured": {"cohesive energy": 0.09}}]}, "without_a_value": [{"methods": ["AM05 in VASP"], "why": "It gave no result. The electrons did not reach self-consistency."}, {"methods": ["OFR2 in VASP"], "why": "Our set-up doesn't run it."}], "notes_on_the_results": {"notes_on_several_methods": [{"methods": ["BLYP", "revPBE", "revTPSS", "B3LYP"], "note": "Its relaxation moved far from the starting structure, so its bonding may differ from the real crystal's."}, {"methods": ["BLYP", "PBE", "revPBE", "RPBE", "revTPSS", "B3LYP", "HSE06 in VASP 6.6.1"], "note": "Its layers, chains or molecules are all but unbound in this functional, so its volume probably depends on where the relaxation stopped."}]}}